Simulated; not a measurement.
{"formula": "GaCl3", "space_group": "C2/m", "property": "cell", "units": {"volume": "Å³ per atom", "a": "Å", "b": "Å", "c": "Å", "β": "degrees"}, "notes": ["The measured volume is a single paper's, mostly at room temperature, and other papers' can differ from it by 1 or 2%.", "A calculated cell leaves out zero-point and thermal expansion, unless its method names them.", "The starting structure is a measured one from the Crystallography Open Database, with 8 atoms in the primitive cell.", "The measured cell has been carried to the calculated one's setting, which needn't be its paper's.", "A method without structure_from relaxed the crystal itself. Its time sums all of its runs on this crystal, with any search of magnetic orders. A method with structure_from starts from that ground state, whose runs its time leaves out, and so does one with relaxed_again_from, which then relaxes the crystal by its own method. Runs on elements and free atoms, which many crystals share, are mostly left out too. Machines differ, so like runs' times can differ severalfold. K-points are counted before symmetry."], "notes_on_several_methods": [{"methods": ["MACE-MPA-0 (a learned potential that was trained on PBE), at its own relaxed structure and not DFT's", "PET-MAD (a learned potential that was trained on r²SCAN), at its own relaxed structure and not DFT's", "PET-OMat (a learned potential that was trained on PBE), at its own relaxed structure and not DFT's", "PET-OMATPES (a learned potential that was trained on r²SCAN), at its own relaxed structure and not DFT's"], "note": "If its parts are held together only weakly, the volume can be far off, since the energy then changes little with the gaps between them and no potential has dispersion."}], "caution": "Some of these results are doubtful; see the notes after them.", "measured": [{"quantity": "volume", "value": 29.31, "conditions": "at an unlisted temperature", "source": "Zeitschrift für Kristallographie 219, 88, 2004; COD 8103997"}, {"quantity": "a", "value": 11.948, "conditions": "at an unlisted temperature", "source": "Zeitschrift für Kristallographie 219, 88, 2004; COD 8103997"}, {"quantity": "b", "value": 6.855, "conditions": "at an unlisted temperature", "source": "Zeitschrift für Kristallographie 219, 88, 2004; COD 8103997"}, {"quantity": "c", "value": 7.05, "conditions": "at an unlisted temperature", "source": "Zeitschrift für Kristallographie 219, 88, 2004; COD 8103997"}, {"quantity": "β", "value": 125.69, "conditions": "at an unlisted temperature", "source": "Zeitschrift für Kristallographie 219, 88, 2004; COD 8103997"}], "calculated": {"learned potentials": [{"method": "MACE-MPA-0 (a learned potential that was trained on PBE), at its own relaxed structure and not DFT's", "program": "UPET 0.3.1; MACE 0.3.16; ASE 3.30", "calculation": "a look by learned potentials", "values": {"volume": 35.48}, "minus_measured": {"volume": 6.17}, "vCPU_hours": 0.41, "longest_run": "The learned potentials MACE-MPA-0, PET-MAD, PET-OMat and PET-OMATPES, relaxation in each (40 atoms): 99 s on 4 vCPUs (AMD EPYC)", "time_is_shared_with": ["PET-MAD", "PET-OMATPES", "PET-OMat"]}, {"method": "PET-MAD (a learned potential that was trained on r²SCAN), at its own relaxed structure and not DFT's", "program": "UPET 0.3.1; MACE 0.3.16; ASE 3.30", "calculation": "a look by learned potentials", "values": {"volume": 30.68}, "minus_measured": {"volume": 1.37}, "vCPU_hours": 0.41, "longest_run": "The learned potentials MACE-MPA-0, PET-MAD, PET-OMat and PET-OMATPES, relaxation in each (40 atoms): 99 s on 4 vCPUs (AMD EPYC)", "time_is_shared_with": ["PET-OMATPES", "PET-OMat", "MACE-MPA-0"]}, {"method": "PET-OMat (a learned potential that was trained on PBE), at its own relaxed structure and not DFT's", "program": "UPET 0.3.1; MACE 0.3.16; ASE 3.30", "calculation": "a look by learned potentials", "values": {"volume": 36.06}, "minus_measured": {"volume": 6.75}, "vCPU_hours": 0.41, "longest_run": "The learned potentials MACE-MPA-0, PET-MAD, PET-OMat and PET-OMATPES, relaxation in each (40 atoms): 99 s on 4 vCPUs (AMD EPYC)", "time_is_shared_with": ["PET-MAD", "PET-OMATPES", "MACE-MPA-0"]}, {"method": "PET-OMATPES (a learned potential that was trained on r²SCAN), at its own relaxed structure and not DFT's", "program": "UPET 0.3.1; MACE 0.3.16; ASE 3.30", "calculation": "a look by learned potentials", "values": {"volume": 30.87}, "minus_measured": {"volume": 1.56}, "vCPU_hours": 0.41, "longest_run": "The learned potentials MACE-MPA-0, PET-MAD, PET-OMat and PET-OMATPES, relaxation in each (40 atoms): 99 s on 4 vCPUs (AMD EPYC)", "time_is_shared_with": ["PET-MAD", "PET-OMat", "MACE-MPA-0"]}], "the local density approximation": [{"method": "LDA", "program": "our DFT code", "values": {"volume": 26.29, "a": 11.783, "b": 6.525, "c": 6.75, "β": 125.87}, "minus_measured": {"volume": -3.02, "a": -0.165, "b": -0.33, "c": -0.3, "β": 0.18}, "volume_above_measured_percent": -10.3, "vCPU_hours": 0.081, "longest_run": "Our DFT code, LDA relaxation (8 atoms, 192 k-points, 2 steps): 10 s on 16 vCPUs (Intel Xeon)"}], "GGAs": [{"method": "AM05", "program": "VASP 6.6.1", "caution": "Some of these results are doubtful; see the notes after them.", "values": {"volume": 68.88, "a": 15.958, "b": 10.029, "c": 9.418, "β": 133.01}, "minus_measured": {"volume": 39.57, "a": 4.01, "b": 3.174, "c": 2.368, "β": 7.32}, "volume_above_measured_percent": 135.0}, {"method": "BLYP", "program": "our DFT code", "caution": "Some of these results are doubtful; see the notes after them.", "values": {"volume": 131.06}, "minus_measured": {"volume": 101.75}, "volume_above_measured_percent": 347.1, "vCPU_hours": 0.22, "longest_run": "Our DFT code, BLYP relaxation (8 atoms, 48 k-points, 27 steps): 72 s on 4 vCPUs (AMD EPYC)"}, {"method": "PBE", "program": "VASP 6.6.1", "caution": "Some of these results are doubtful; see the notes after them.", "values": {"volume": 37.63, "a": 12.916, "b": 7.708, "c": 7.612, "β": 127.39}, "minus_measured": {"volume": 8.32, "a": 0.968, "b": 0.853, "c": 0.562, "β": 1.7}, "volume_above_measured_percent": 28.4}, {"method": "PBE", "program": "our DFT code", "caution": "Some of these results are doubtful; see the notes after them.", "values": {"volume": 37.7, "a": 12.896, "b": 7.745, "c": 7.604, "β": 127.43}, "minus_measured": {"volume": 8.39, "a": 0.948, "b": 0.89, "c": 0.554, "β": 1.74}, "volume_above_measured_percent": 28.6, "vCPU_hours": 0.054, "longest_run": "Our DFT code, PBE relaxation (8 atoms, 48 k-points, 10 steps): 12 s on 4 vCPUs (AMD EPYC)"}, {"method": "PBEsol", "program": "our DFT code", "values": {"volume": 31.69, "a": 12.643, "b": 6.967, "c": 7.284, "β": 127.78}, "minus_measured": {"volume": 2.38, "a": 0.695, "b": 0.112, "c": 0.234, "β": 2.09}, "volume_above_measured_percent": 8.1, "vCPU_hours": 0.047, "longest_run": "Our DFT code, PBEsol relaxation (8 atoms, 48 k-points, 8 steps): 9 s on 4 vCPUs (AMD EPYC)"}, {"method": "PBEsol", "program": "VASP 6.6.1", "values": {"volume": 31.72, "a": 12.641, "b": 6.976, "c": 7.276, "β": 127.72}, "minus_measured": {"volume": 2.41, "a": 0.693, "b": 0.121, "c": 0.226, "β": 2.03}, "volume_above_measured_percent": 8.2}, {"method": "revPBE", "program": "our DFT code", "caution": "Some of these results are doubtful; see the notes after them.", "values": {"volume": 54.77, "a": 13.394, "b": 9.926, "c": 8.3, "β": 127.42}, "minus_measured": {"volume": 25.46, "a": 1.446, "b": 3.071, "c": 1.25, "β": 1.73}, "volume_above_measured_percent": 86.9, "vCPU_hours": 0.09, "longest_run": "Our DFT code, revPBE relaxation (8 atoms, 48 k-points, 19 steps): 26 s on 4 vCPUs (AMD EPYC)"}, {"method": "RPBE", "program": "our DFT code", "caution": "Some of these results are doubtful; see the notes after them.", "values": {"volume": 46.32, "a": 12.765, "b": 9.131, "c": 7.883, "β": 126.24}, "minus_measured": {"volume": 17.01, "a": 0.817, "b": 2.276, "c": 0.833, "β": 0.55}, "volume_above_measured_percent": 58.0, "vCPU_hours": 0.11, "longest_run": "Our DFT code, RPBE relaxation (8 atoms, 48 k-points, 15 steps): 19 s on 4 vCPUs (AMD EPYC)"}], "GGAs with dispersion forces": [{"method": "BEEF-vdW", "program": "VASP 6.6.1", "values": {"volume": 33.05, "a": 12.156, "b": 7.364, "c": 7.2, "β": 124.87}, "minus_measured": {"volume": 3.74, "a": 0.208, "b": 0.509, "c": 0.15, "β": -0.82}, "volume_above_measured_percent": 12.7}, {"method": "optB86b-vdW", "program": "VASP 6.6.1", "values": {"volume": 28.73, "a": 11.897, "b": 6.825, "c": 6.95, "β": 125.46}, "minus_measured": {"volume": -0.58, "a": -0.051, "b": -0.03, "c": -0.1, "β": -0.23}, "volume_above_measured_percent": -2.0}, {"method": "optB88-vdW", "program": "VASP 6.6.1", "values": {"volume": 28.69, "a": 11.877, "b": 6.83, "c": 6.926, "β": 125.2}, "minus_measured": {"volume": -0.62, "a": -0.071, "b": -0.025, "c": -0.124, "β": -0.49}, "volume_above_measured_percent": -2.1}, {"method": "PBE+D3", "program": "our DFT code", "values": {"volume": 29.64, "a": 12.019, "b": 6.903, "c": 7.032, "β": 125.63}, "minus_measured": {"volume": 0.33, "a": 0.071, "b": 0.048, "c": -0.018, "β": -0.06}, "volume_above_measured_percent": 1.1, "vCPU_hours": 0.1, "longest_run": "Our DFT code, PBE+D3 relaxation (8 atoms, 180 k-points, 2 steps): 17 s on 16 vCPUs (Intel Xeon)"}, {"method": "rev-vdW-DF2", "program": "VASP 6.6.1", "values": {"volume": 29.07, "a": 11.938, "b": 6.859, "c": 6.974, "β": 125.47}, "minus_measured": {"volume": -0.24, "a": -0.01, "b": 0.004, "c": -0.076, "β": -0.22}, "volume_above_measured_percent": -0.8}, {"method": "revPBE+D3", "program": "our DFT code", "values": {"volume": 29.34, "a": 11.976, "b": 6.884, "c": 6.988, "β": 125.44}, "minus_measured": {"volume": 0.03, "a": 0.028, "b": 0.029, "c": -0.062, "β": -0.25}, "volume_above_measured_percent": 0.1, "vCPU_hours": 0.053, "longest_run": "Our DFT code, revPBE+D3 single point with band energies (8 atoms, 48 k-points, bands at 69 k-points): 9 s on 4 vCPUs (AMD EPYC)"}, {"method": "rVV10", "program": "VASP 6.6.1", "values": {"volume": 28.38, "a": 11.874, "b": 6.781, "c": 6.889, "β": 125.07}, "minus_measured": {"volume": -0.93, "a": -0.074, "b": -0.074, "c": -0.161, "β": -0.62}, "volume_above_measured_percent": -3.2}, {"method": "vdW-DF-cx", "program": "VASP 6.6.1", "values": {"volume": 30.33, "a": 12.127, "b": 6.945, "c": 7.142, "β": 126.23}, "minus_measured": {"volume": 1.02, "a": 0.179, "b": 0.09, "c": 0.092, "β": 0.54}, "volume_above_measured_percent": 3.5}, {"method": "vdW-DF2", "program": "VASP 6.6.1", "values": {"volume": 30.81, "a": 12.062, "b": 7.051, "c": 7.045, "β": 124.64}, "minus_measured": {"volume": 1.5, "a": 0.114, "b": 0.196, "c": -0.005, "β": -1.05}, "volume_above_measured_percent": 5.1}, {"method": "vdW-DF3-opt2", "program": "VASP 6.6.1", "values": {"volume": 28.31, "a": 11.86, "b": 6.781, "c": 6.908, "β": 125.39}, "minus_measured": {"volume": -1.0, "a": -0.088, "b": -0.074, "c": -0.142, "β": -0.3}, "volume_above_measured_percent": -3.4}], "meta-GGAs": [{"method": "LAK", "program": "VASP 6.6.1", "values": {"volume": 28.71, "a": 11.985, "b": 6.745, "c": 6.916, "β": 124.75}, "minus_measured": {"volume": -0.6, "a": 0.037, "b": -0.11, "c": -0.134, "β": -0.94}, "volume_above_measured_percent": -2.1}, {"method": "MS2", "program": "VASP 6.6.1", "values": {"volume": 32.47, "a": 12.561, "b": 7.073, "c": 7.32, "β": 126.99}, "minus_measured": {"volume": 3.16, "a": 0.613, "b": 0.218, "c": 0.27, "β": 1.3}, "volume_above_measured_percent": 10.8}, {"method": "revTPSS", "program": "VASP 6.6.1", "caution": "Some of these results are doubtful; see the notes after them.", "values": {"volume": 43.76, "a": 13.745, "b": 8.161, "c": 8.141, "β": 129.94}, "minus_measured": {"volume": 14.45, "a": 1.797, "b": 1.306, "c": 1.091, "β": 4.25}, "volume_above_measured_percent": 49.3}, {"method": "r²SCAN", "program": "our DFT code", "values": {"volume": 31.04, "a": 12.359, "b": 6.951, "c": 7.19, "β": 126.49}, "minus_measured": {"volume": 1.73, "a": 0.411, "b": 0.096, "c": 0.14, "β": 0.8}, "volume_above_measured_percent": 5.9, "vCPU_hours": 0.079, "longest_run": "Our DFT code, r²SCAN relaxation (8 atoms, 162 k-points, 2 steps): 11 s on 16 vCPUs (Intel Xeon)"}, {"method": "r²SCAN", "program": "VASP 6.6.1", "values": {"volume": 31.07, "a": 12.374, "b": 6.953, "c": 7.181, "β": 126.42}, "minus_measured": {"volume": 1.76, "a": 0.426, "b": 0.098, "c": 0.131, "β": 0.73}, "volume_above_measured_percent": 6.0}, {"method": "r²SCAN", "program": "ABINIT 10.8.3", "values": {"volume": 32.03, "a": 12.616, "b": 6.997, "c": 7.249, "β": 126.79}, "minus_measured": {"volume": 2.72, "a": 0.668, "b": 0.142, "c": 0.199, "β": 1.1}, "volume_above_measured_percent": 9.3}, {"method": "r²SCAN+D3", "program": "our DFT code", "values": {"volume": 28.95, "a": 11.99, "b": 6.799, "c": 7.004, "β": 125.79}, "minus_measured": {"volume": -0.36, "a": 0.042, "b": -0.056, "c": -0.046, "β": 0.1}, "volume_above_measured_percent": -1.2, "vCPU_hours": 0.076, "longest_run": "Our DFT code, r²SCAN+D3 relaxation (8 atoms, 48 k-points, 7 steps): 10 s on 4 vCPUs (AMD EPYC)"}, {"method": "r²SCAN+D4", "program": "our DFT code", "values": {"volume": 29.09, "a": 12.012, "b": 6.809, "c": 7.019, "β": 125.84}, "minus_measured": {"volume": -0.22, "a": 0.064, "b": -0.046, "c": -0.031, "β": 0.15}, "volume_above_measured_percent": -0.8, "vCPU_hours": 0.052, "longest_run": "Our DFT code, r²SCAN+D4 relaxation (8 atoms, 48 k-points, 7 steps): 10 s on 4 vCPUs (AMD EPYC)"}, {"method": "r²SCAN+rVV10", "program": "our DFT code", "values": {"volume": 28.42, "a": 11.947, "b": 6.742, "c": 6.959, "β": 125.78}, "minus_measured": {"volume": -0.89, "a": -0.001, "b": -0.113, "c": -0.091, "β": 0.09}, "volume_above_measured_percent": -3.0, "vCPU_hours": 0.11, "longest_run": "Our DFT code, r²SCAN+rVV10 relaxation (8 atoms, 48 k-points, 8 steps): 14 s on 16 vCPUs (Intel Xeon)"}, {"method": "r²SCAN-L", "program": "VASP 6.6.1", "values": {"volume": 29.74, "a": 12.156, "b": 6.836, "c": 7.089, "β": 126.12}, "minus_measured": {"volume": 0.43, "a": 0.208, "b": -0.019, "c": 0.039, "β": 0.43}, "volume_above_measured_percent": 1.5}, {"method": "SCAN", "program": "VASP 6.6.1", "values": {"volume": 30.03, "a": 12.251, "b": 6.858, "c": 7.096, "β": 126.31}, "minus_measured": {"volume": 0.72, "a": 0.303, "b": 0.003, "c": 0.046, "β": 0.62}, "volume_above_measured_percent": 2.4}], "hybrid functionals": [{"method": "B3LYP", "program": "our DFT code", "caution": "Some of these results are doubtful; see the notes after them.", "values": {"volume": 92.43}, "minus_measured": {"volume": 63.12}, "volume_above_measured_percent": 215.3, "vCPU_hours": 0.57, "longest_run": "Our DFT code, B3LYP relaxation (8 atoms, 16 k-points, 20 steps): 79 s on 16 vCPUs (AMD EPYC)"}, {"method": "HSE06", "program": "our DFT code", "caution": "Some of these results are doubtful; see the notes after them.", "values": {"volume": 36.41, "a": 12.89, "b": 7.516, "c": 7.615, "β": 127.86}, "minus_measured": {"volume": 7.1, "a": 0.942, "b": 0.661, "c": 0.565, "β": 2.17}, "volume_above_measured_percent": 24.2, "vCPU_hours": 0.25, "longest_run": "Our DFT code, HSE06 relaxation (8 atoms, 16 k-points, 8 steps): 19 s on 16 vCPUs (AMD EPYC)"}, {"method": "HSE06", "program": "VASP 6.6.1", "caution": "Some of these results are doubtful; see the notes after them.", "values": {"volume": 36.78, "a": 12.97, "b": 7.568, "c": 7.601, "β": 127.92}, "minus_measured": {"volume": 7.47, "a": 1.022, "b": 0.713, "c": 0.551, "β": 2.23}, "volume_above_measured_percent": 25.5}, {"method": "HSE06+D3", "program": "our DFT code", "values": {"volume": 28.6, "a": 11.828, "b": 6.819, "c": 6.956, "β": 125.35}, "minus_measured": {"volume": -0.71, "a": -0.12, "b": -0.036, "c": -0.094, "β": -0.34}, "volume_above_measured_percent": -2.4, "vCPU_hours": 0.21, "longest_run": "Our DFT code, r²SCAN+rVV10 relaxation (8 atoms, 48 k-points, 8 steps): 14 s on 16 vCPUs (Intel Xeon)"}, {"method": "HSEsol", "program": "our DFT code", "values": {"volume": 31.79, "a": 12.592, "b": 6.976, "c": 7.32, "β": 127.71}, "minus_measured": {"volume": 2.48, "a": 0.644, "b": 0.121, "c": 0.27, "β": 2.02}, "volume_above_measured_percent": 8.5, "vCPU_hours": 0.61, "longest_run": "Our DFT code, HSEsol relaxation (8 atoms, 16 k-points, 7 steps): 99 s on 16 vCPUs (AMD EPYC)"}, {"method": "PBE0", "program": "our DFT code", "caution": "Some of these results are doubtful; see the notes after them.", "values": {"volume": 36.48, "a": 12.911, "b": 7.513, "c": 7.63, "β": 127.95}, "minus_measured": {"volume": 7.17, "a": 0.963, "b": 0.658, "c": 0.58, "β": 2.26}, "volume_above_measured_percent": 24.4, "vCPU_hours": 0.5, "longest_run": "Our DFT code, PBE0 relaxation (8 atoms, 16 k-points, 8 steps): 54 s on 16 vCPUs (Intel Xeon)"}, {"method": "r²SCAN0", "program": "our DFT code", "values": {"volume": 31.06, "a": 12.357, "b": 6.946, "c": 7.207, "β": 126.56}, "minus_measured": {"volume": 1.75, "a": 0.409, "b": 0.091, "c": 0.157, "β": 0.87}, "volume_above_measured_percent": 6.0, "vCPU_hours": 0.23, "longest_run": "Our DFT code, r²SCAN0 relaxation (8 atoms, 16 k-points, 5 steps): 23 s on 16 vCPUs (Intel Xeon)"}, {"method": "r²SCANh", "program": "our DFT code", "values": {"volume": 31.07, "a": 12.362, "b": 6.952, "c": 7.2, "β": 126.53}, "minus_measured": {"volume": 1.76, "a": 0.414, "b": 0.097, "c": 0.15, "β": 0.84}, "volume_above_measured_percent": 6.0, "vCPU_hours": 0.42, "longest_run": "Our DFT code, r²SCANh relaxation (8 atoms, 16 k-points, 5 steps): 41 s on 16 vCPUs (Intel Xeon)"}]}, "without_a_value": [{"methods": ["OFR2 in VASP"], "why": "Our set-up doesn't run it."}], "notes_on_the_results": {"notes_on_several_methods": [{"methods": ["AM05", "BLYP", "revPBE", "RPBE", "B3LYP"], "note": "Its relaxation moved far from the starting structure, so its bonding may differ from the real crystal's."}, {"methods": ["AM05", "BLYP", "PBE", "revPBE", "RPBE", "revTPSS", "B3LYP", "HSE06", "PBE0"], "note": "Its layers, chains or molecules are all but unbound in this functional, so its volume probably depends on where the relaxation stopped."}]}}